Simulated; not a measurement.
{"formula": "K3Cr2P3S12", "space_group": "P2_1/c", "property": "cell", "units": {"volume": "Å³ per atom", "a": "Å", "b": "Å", "c": "Å", "β": "degrees"}, "notes": ["The measured volume is a single paper's, mostly at room temperature, and other papers' can differ from it by 1 or 2%.", "A calculated cell leaves out zero-point and thermal expansion, unless its method names them.", "The starting structure is a measured one from the Crystallography Open Database, with 80 atoms in the primitive cell.", "The ground states with a U are in PBE+U (U = 2.8 eV on Cr).", "Each ground state has the lowest of a few collinear magnetic orders, which needn't be the real crystal's.", "The measured cell has been carried to the calculated one's setting, which needn't be its paper's.", "A method without structure_from relaxed the crystal itself. Its time sums all of its runs on this crystal, with any search of magnetic orders. A method with structure_from starts from that ground state, whose runs its time leaves out, and so does one with relaxed_again_from, which then relaxes the crystal by its own method. Runs on elements and free atoms, which many crystals share, are mostly left out too. Machines differ, so like runs' times can differ severalfold. K-points are counted before symmetry."], "caution": "Some of these results are doubtful; see the notes after them.", "measured": [{"quantity": "volume", "value": 26.15, "conditions": "at an unlisted temperature", "source": "Coste et al., Journal of Solid State Chemistry 162, 195, 2001; COD 1525826"}, {"quantity": "a", "value": 9.733, "conditions": "at an unlisted temperature", "source": "Coste et al., Journal of Solid State Chemistry 162, 195, 2001; COD 1525826"}, {"quantity": "b", "value": 12.061, "conditions": "at an unlisted temperature", "source": "Coste et al., Journal of Solid State Chemistry 162, 195, 2001; COD 1525826"}, {"quantity": "c", "value": 19.311, "conditions": "at an unlisted temperature", "source": "Coste et al., Journal of Solid State Chemistry 162, 195, 2001; COD 1525826"}, {"quantity": "β", "value": 112.65, "conditions": "at an unlisted temperature", "source": "Coste et al., Journal of Solid State Chemistry 162, 195, 2001; COD 1525826"}], "calculated": {"the local density approximation": [{"method": "LDA", "program": "our DFT code", "caution": "Some of these results are doubtful; see the notes after them.", "values": {"volume": 23.7, "a": 9.461, "b": 11.643, "c": 18.739, "β": 113.29}, "minus_measured": {"volume": -2.45, "a": -0.272, "b": -0.418, "c": -0.572, "β": 0.64}, "volume_above_measured_percent": -9.4, "magnetic_order": "antiferromagnetic", "vCPU_hours": 14, "longest_run": "Our DFT code, LDA single point with band energies (80 atoms, 24 k-points, bands at 28 k-points, spin-polarised): 4.7 min on 16 vCPUs (AMD EPYC)"}], "GGAs": [{"method": "AM05", "program": "VASP 6.6.1", "caution": "Some of these results are doubtful; see the notes after them.", "values": {"volume": 28.62}, "minus_measured": {"volume": 2.47}, "volume_above_measured_percent": 9.4, "magnetic_order": "antiferromagnetic"}, {"method": "BLYP", "program": "our DFT code", "caution": "Some of these results are doubtful; see the notes after them.", "values": {"volume": 31.57}, "minus_measured": {"volume": 5.42}, "volume_above_measured_percent": 20.7, "magnetic_order": "antiferromagnetic", "vCPU_hours": 10, "longest_run": "Our DFT code, BLYP single point with band energies (80 atoms, 16 k-points, bands at 26 k-points, spin-polarised): 5.4 min on 16 vCPUs (AMD EPYC)"}, {"method": "PBE", "program": "VASP 6.6.1", "caution": "Some of these results are doubtful; see the notes after them.", "values": {"volume": 28.99}, "minus_measured": {"volume": 2.84}, "volume_above_measured_percent": 10.8, "magnetic_order": "antiferromagnetic"}, {"method": "PBE", "program": "our DFT code", "caution": "Some of these results are doubtful; see the notes after them.", "values": {"volume": 29.0}, "minus_measured": {"volume": 2.85}, "volume_above_measured_percent": 10.9, "magnetic_order": "antiferromagnetic", "vCPU_hours": 9.2, "longest_run": "Our DFT code, PBE single point with band energies (80 atoms, 16 k-points, bands at 36 k-points, spin-polarised): 6.8 min on 16 vCPUs (AMD EPYC)"}, {"method": "PBEsol", "program": "our DFT code", "values": {"volume": 26.39, "a": 9.721, "b": 12.316, "c": 19.261, "β": 113.74}, "minus_measured": {"volume": 0.24, "a": -0.012, "b": 0.255, "c": -0.05, "β": 1.09}, "volume_above_measured_percent": 0.9, "magnetic_order": "antiferromagnetic", "vCPU_hours": 11, "longest_run": "Our DFT code, PBEsol single point with band energies (80 atoms, 24 k-points, bands at 37 k-points, spin-polarised): 5.9 min on 16 vCPUs (AMD EPYC)"}, {"method": "PBEsol", "program": "VASP 6.6.1", "values": {"volume": 26.37, "a": 9.725, "b": 12.302, "c": 19.268, "β": 113.76}, "minus_measured": {"volume": 0.22, "a": -0.008, "b": 0.241, "c": -0.043, "β": 1.11}, "volume_above_measured_percent": 0.9, "magnetic_order": "antiferromagnetic"}, {"method": "revPBE", "program": "our DFT code", "caution": "Some of these results are doubtful; see the notes after them.", "values": {"volume": 31.74}, "minus_measured": {"volume": 5.59}, "volume_above_measured_percent": 21.4, "magnetic_order": "antiferromagnetic", "vCPU_hours": 10, "longest_run": "Our DFT code, revPBE single point with band energies (80 atoms, 16 k-points, bands at 20 k-points, spin-polarised): 3.1 min on 16 vCPUs (AMD EPYC)"}, {"method": "RPBE", "program": "our DFT code", "caution": "Some of these results are doubtful; see the notes after them.", "values": {"volume": 31.93}, "minus_measured": {"volume": 5.78}, "volume_above_measured_percent": 22.1, "magnetic_order": "antiferromagnetic", "vCPU_hours": 11, "longest_run": "Our DFT code, RPBE single point with band energies (80 atoms, 16 k-points, bands at 22 k-points, spin-polarised): 6.9 min on 16 vCPUs (AMD EPYC)"}], "GGAs with dispersion forces": [{"method": "BEEF-vdW", "program": "VASP 6.6.1", "caution": "Some of these results are doubtful; see the notes after them.", "values": {"volume": 28.28, "a": 10.055, "b": 12.606, "c": 19.595, "β": 114.36}, "minus_measured": {"volume": 2.13, "a": 0.322, "b": 0.545, "c": 0.284, "β": 1.71}, "volume_above_measured_percent": 8.2, "magnetic_order": "antiferromagnetic"}, {"method": "optB86b-vdW", "program": "VASP 6.6.1", "caution": "Some of these results are doubtful; see the notes after them.", "values": {"volume": 25.46, "a": 9.672, "b": 11.908, "c": 19.301, "β": 113.59}, "minus_measured": {"volume": -0.69, "a": -0.061, "b": -0.153, "c": -0.01, "β": 0.94}, "volume_above_measured_percent": -2.6, "magnetic_order": "antiferromagnetic"}, {"method": "optB88-vdW", "program": "VASP 6.6.1", "caution": "Some of these results are doubtful; see the notes after them.", "values": {"volume": 25.74, "a": 9.706, "b": 11.922, "c": 19.431, "β": 113.71}, "minus_measured": {"volume": -0.41, "a": -0.027, "b": -0.139, "c": 0.12, "β": 1.06}, "volume_above_measured_percent": -1.6, "magnetic_order": "antiferromagnetic"}, {"method": "PBE+D3", "program": "our DFT code", "caution": "Some of these results are doubtful; see the notes after them.", "values": {"volume": 24.99, "a": 9.606, "b": 11.859, "c": 19.077, "β": 113.09}, "minus_measured": {"volume": -1.16, "a": -0.127, "b": -0.202, "c": -0.234, "β": 0.44}, "volume_above_measured_percent": -4.4, "magnetic_order": "antiferromagnetic", "vCPU_hours": 11, "longest_run": "Our DFT code, PBE+D3 single point with band energies (80 atoms, 24 k-points, bands at 60 k-points, spin-polarised): 5.5 min on 16 vCPUs (AMD EPYC)"}, {"method": "rev-vdW-DF2", "program": "VASP 6.6.1", "caution": "Some of these results are doubtful; see the notes after them.", "values": {"volume": 25.66, "a": 9.692, "b": 11.951, "c": 19.348, "β": 113.66}, "minus_measured": {"volume": -0.49, "a": -0.041, "b": -0.11, "c": 0.037, "β": 1.01}, "volume_above_measured_percent": -1.9, "magnetic_order": "antiferromagnetic"}, {"method": "revPBE+D3", "program": "our DFT code", "caution": "Some of these results are doubtful; see the notes after them.", "values": {"volume": 24.17, "a": 9.482, "b": 11.641, "c": 18.928, "β": 112.27}, "minus_measured": {"volume": -1.98, "a": -0.251, "b": -0.42, "c": -0.383, "β": -0.38}, "volume_above_measured_percent": -7.6, "magnetic_order": "antiferromagnetic", "vCPU_hours": 11, "longest_run": "Our DFT code, revPBE+D3 single point with band energies (80 atoms, 24 k-points, bands at 45 k-points, spin-polarised): 5.3 min on 16 vCPUs (AMD EPYC)"}, {"method": "rVV10", "program": "VASP 6.6.1", "caution": "Some of these results are doubtful; see the notes after them.", "values": {"volume": 25.58, "a": 9.684, "b": 11.862, "c": 19.428, "β": 113.54}, "minus_measured": {"volume": -0.57, "a": -0.049, "b": -0.199, "c": 0.117, "β": 0.89}, "volume_above_measured_percent": -2.2, "magnetic_order": "antiferromagnetic"}, {"method": "vdW-DF-cx", "program": "VASP 6.6.1", "caution": "Some of these results are doubtful; see the notes after them.", "values": {"volume": 25.65, "a": 9.689, "b": 12.003, "c": 19.237, "β": 113.5}, "minus_measured": {"volume": -0.5, "a": -0.044, "b": -0.058, "c": -0.074, "β": 0.85}, "volume_above_measured_percent": -1.9, "magnetic_order": "antiferromagnetic"}, {"method": "vdW-DF2", "program": "VASP 6.6.1", "values": {"volume": 27.92, "a": 9.967, "b": 12.291, "c": 19.996, "β": 114.21}, "minus_measured": {"volume": 1.77, "a": 0.234, "b": 0.23, "c": 0.685, "β": 1.56}, "volume_above_measured_percent": 6.8, "magnetic_order": "antiferromagnetic"}, {"method": "vdW-DF3-opt2", "program": "VASP 6.6.1", "caution": "Some of these results are doubtful; see the notes after them.", "values": {"volume": 25.22, "a": 9.644, "b": 11.84, "c": 19.296, "β": 113.68}, "minus_measured": {"volume": -0.93, "a": -0.089, "b": -0.221, "c": -0.015, "β": 1.03}, "volume_above_measured_percent": -3.5, "magnetic_order": "antiferromagnetic"}], "meta-GGAs": [{"method": "revTPSS", "program": "VASP 6.6.1", "caution": "Some of these results are doubtful; see the notes after them.", "values": {"volume": 28.63}, "minus_measured": {"volume": 2.48}, "volume_above_measured_percent": 9.5, "magnetic_order": "ferromagnetic, undecided"}, {"method": "r²SCAN", "program": "our DFT code", "values": {"volume": 27.28, "a": 9.885, "b": 12.411, "c": 19.444, "β": 113.83}, "minus_measured": {"volume": 1.13, "a": 0.152, "b": 0.35, "c": 0.133, "β": 1.18}, "volume_above_measured_percent": 4.3, "magnetic_order": "antiferromagnetic", "vCPU_hours": 14, "longest_run": "Our DFT code, r²SCAN single point with band energies (80 atoms, 24 k-points, bands at 28 k-points, spin-polarised): 6.1 min on 16 vCPUs (AMD EPYC)"}, {"method": "r²SCAN", "program": "VASP 6.6.1", "values": {"volume": 27.26, "a": 9.882, "b": 12.399, "c": 19.453, "β": 113.8}, "minus_measured": {"volume": 1.11, "a": 0.149, "b": 0.338, "c": 0.142, "β": 1.15}, "volume_above_measured_percent": 4.2, "magnetic_order": "antiferromagnetic"}, {"method": "r²SCAN+D3", "program": "our DFT code", "values": {"volume": 25.62, "a": 9.696, "b": 11.966, "c": 19.281, "β": 113.64}, "minus_measured": {"volume": -0.53, "a": -0.037, "b": -0.095, "c": -0.03, "β": 0.99}, "volume_above_measured_percent": -2.0, "magnetic_order": "antiferromagnetic", "vCPU_hours": 11, "longest_run": "Our DFT code, r²SCAN+D3 single point (80 atoms, 24 k-points, spin-polarised): 4.5 min on 16 vCPUs (AMD EPYC)"}, {"method": "r²SCAN+D4", "program": "our DFT code", "values": {"volume": 25.98, "a": 9.742, "b": 12.058, "c": 19.324, "β": 113.72}, "minus_measured": {"volume": -0.17, "a": 0.009, "b": -0.003, "c": 0.013, "β": 1.07}, "volume_above_measured_percent": -0.7, "magnetic_order": "antiferromagnetic", "vCPU_hours": 11, "longest_run": "Our DFT code, r²SCAN+D4 single point with band energies (80 atoms, 24 k-points, bands at 51 k-points, spin-polarised): 5.8 min on 16 vCPUs (AMD EPYC)"}, {"method": "r²SCAN+rVV10", "program": "our DFT code", "values": {"volume": 25.7, "a": 9.711, "b": 11.987, "c": 19.288, "β": 113.69}, "minus_measured": {"volume": -0.45, "a": -0.022, "b": -0.074, "c": -0.023, "β": 1.04}, "volume_above_measured_percent": -1.7, "magnetic_order": "antiferromagnetic", "vCPU_hours": 14, "longest_run": "Our DFT code, r²SCAN+rVV10 single point with band energies (80 atoms, 24 k-points, bands at 34 k-points, spin-polarised): 6.2 min on 16 vCPUs (Intel Xeon)"}], "functionals with a Hubbard U": [{"method": "PBE+U", "program": "our DFT code", "caution": "Some of these results are doubtful; see the notes after them.", "values": {"volume": 29.17}, "minus_measured": {"volume": 3.02}, "volume_above_measured_percent": 11.5, "magnetic_order": "ferromagnetic, undecided", "vCPU_hours": 9.5, "longest_run": "Our DFT code, PBE+U single point with band energies (80 atoms, 16 k-points, bands at 33 k-points, spin-polarised): 5.5 min on 16 vCPUs (AMD EPYC)"}], "hybrid functionals": [{"method": "B3LYP", "program": "our DFT code", "caution": "Some of these results are doubtful; see the notes after them.", "values": {"volume": 30.47}, "minus_measured": {"volume": 4.32}, "volume_above_measured_percent": 16.5, "magnetic_order": "antiferromagnetic", "vCPU_hours": 42, "longest_run": "Our DFT code, B3LYP single point (80 atoms, 2 k-points, spin-polarised): 29 min on 32 vCPUs (Intel Xeon)"}, {"method": "HSE06", "program": "our DFT code", "caution": "Some of these results are doubtful; see the notes after them.", "values": {"volume": 28.57}, "minus_measured": {"volume": 2.42}, "volume_above_measured_percent": 9.3, "magnetic_order": "antiferromagnetic", "vCPU_hours": 39, "longest_run": "Our DFT code, HSE06 single point (80 atoms, 2 k-points, spin-polarised): 16 min on 32 vCPUs (AMD EPYC)"}, {"method": "HSE06+D3", "program": "our DFT code", "caution": "Some of these results are doubtful; see the notes after them.", "values": {"volume": 24.4, "a": 9.53, "b": 11.683, "c": 19.105, "β": 113.39}, "minus_measured": {"volume": -1.75, "a": -0.203, "b": -0.378, "c": -0.206, "β": 0.74}, "volume_above_measured_percent": -6.7, "magnetic_order": "antiferromagnetic", "vCPU_hours": 32, "longest_run": "Our DFT code, HSE06+D3 single point (80 atoms, 2 k-points, spin-polarised): 12 min on 32 vCPUs (AMD EPYC)"}, {"method": "HSEsol", "program": "our DFT code", "caution": "Some of these results are doubtful; see the notes after them.", "values": {"volume": 26.71, "a": 9.797, "b": 12.374, "c": 19.265, "β": 113.8}, "minus_measured": {"volume": 0.56, "a": 0.064, "b": 0.313, "c": -0.046, "β": 1.15}, "volume_above_measured_percent": 2.1, "magnetic_order": "antiferromagnetic", "vCPU_hours": 794, "longest_run": "Our DFT code, HSEsol single point with band energies, unfinished (80 atoms, 4 k-points, bands at 1 k-point, spin-polarised): 10 h on 32 vCPUs (AMD EPYC)"}, {"method": "PBE0", "program": "our DFT code", "caution": "Some of these results are doubtful; see the notes after them.", "values": {"volume": 28.53}, "minus_measured": {"volume": 2.38}, "volume_above_measured_percent": 9.1, "magnetic_order": "antiferromagnetic", "vCPU_hours": 44, "longest_run": "Our DFT code, PBE0 single point (80 atoms, 2 k-points, spin-polarised): 23 min on 32 vCPUs (Intel Xeon)"}, {"method": "r²SCAN0", "program": "our DFT code", "caution": "Some of these results are doubtful; see the notes after them.", "values": {"volume": 27.29}, "minus_measured": {"volume": 1.14}, "volume_above_measured_percent": 4.4, "magnetic_order": "antiferromagnetic", "vCPU_hours": 39, "longest_run": "Our DFT code, r²SCAN0 single point (80 atoms, 2 k-points, spin-polarised): 19 min on 32 vCPUs (AMD EPYC)"}, {"method": "r²SCANh", "program": "our DFT code", "values": {"volume": 27.28, "a": 9.884, "b": 12.422, "c": 19.416, "β": 113.74}, "minus_measured": {"volume": 1.13, "a": 0.151, "b": 0.361, "c": 0.105, "β": 1.09}, "volume_above_measured_percent": 4.3, "magnetic_order": "antiferromagnetic", "vCPU_hours": 40, "longest_run": "Our DFT code, r²SCANh single point (80 atoms, 2 k-points, spin-polarised): 20 min on 32 vCPUs (Intel Xeon)"}]}, "without_a_value": [{"methods": ["SCAN in VASP", "MS2 in VASP"], "why": "It gave no result. VASP ran short of memory."}, {"methods": ["LAK in VASP", "r²SCAN in ABINIT", "r²SCAN-L in VASP"], "why": "It gave no result. It was stopped before it finished."}, {"methods": ["OFR2 in VASP"], "why": "Our set-up doesn't run it."}], "notes_on_the_results": {"notes_on_several_methods": [{"methods": ["LDA", "AM05", "BLYP", "PBE", "revPBE", "RPBE", "BEEF-vdW", "optB86b-vdW", "optB88-vdW", "PBE+D3", "rev-vdW-DF2", "revPBE+D3", "rVV10", "vdW-DF-cx", "vdW-DF3-opt2", "revTPSS", "PBE+U", "B3LYP", "HSE06", "HSE06+D3", "HSEsol", "PBE0", "r²SCAN0"], "note": "Its relaxation moved far from the starting structure, so its bonding may differ from the real crystal's."}]}}